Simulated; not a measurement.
{"formula": "TiCl4", "space_group": "P2_1/c", "property": "cell", "units": {"volume": "Å³ per atom", "a": "Å", "b": "Å", "c": "Å", "β": "degrees"}, "notes": ["The measured volume is a single paper's, mostly at room temperature, and other papers' can differ from it by 1 or 2%.", "A calculated cell leaves out zero-point and thermal expansion, unless its method names them.", "The starting structure is a measured one from the Crystallography Open Database, with 20 atoms in the primitive cell.", "The measured cell has been carried to the calculated one's setting, which needn't be its paper's.", "A method without structure_from relaxed the crystal itself. Its time sums all of its runs on this crystal, with any search of magnetic orders. A method with structure_from starts from that ground state, whose runs its time leaves out, and so does one with relaxed_again_from, which then relaxes the crystal by its own method. Runs on elements and free atoms, which many crystals share, are mostly left out too. Machines differ, so like runs' times can differ severalfold. K-points are counted before symmetry."], "notes_on_several_methods": [{"methods": ["MACE-MPA-0 (a learned potential that was trained on PBE), at its own relaxed structure and not DFT's", "PET-MAD (a learned potential that was trained on r²SCAN), at its own relaxed structure and not DFT's", "PET-OMat (a learned potential that was trained on PBE), at its own relaxed structure and not DFT's", "PET-OMATPES (a learned potential that was trained on r²SCAN), at its own relaxed structure and not DFT's"], "note": "If its parts are held together only weakly, the volume can be far off, since the energy then changes little with the gaps between them and no potential has dispersion."}], "caution": "Some of these results are doubtful; see the notes after them.", "measured": [{"quantity": "volume", "value": 29.62, "conditions": "at 150 K", "source": "Dawson et al., Acta Crystallographica E, 2002; COD 2201249"}, {"quantity": "a", "value": 9.67, "conditions": "at 150 K", "source": "Dawson et al., Acta Crystallographica E, 2002; COD 2201249"}, {"quantity": "b", "value": 6.474, "conditions": "at 150 K", "source": "Dawson et al., Acta Crystallographica E, 2002; COD 2201249"}, {"quantity": "c", "value": 9.682, "conditions": "at 150 K", "source": "Dawson et al., Acta Crystallographica E, 2002; COD 2201249"}, {"quantity": "β", "value": 102.17, "conditions": "at 150 K", "source": "Dawson et al., Acta Crystallographica E, 2002; COD 2201249"}], "calculated": {"learned potentials": [{"method": "MACE-MPA-0 (a learned potential that was trained on PBE), at its own relaxed structure and not DFT's", "program": "UPET 0.3.1; MACE 0.3.16; ASE 3.30", "calculation": "a look by learned potentials", "values": {"volume": 50.07}, "minus_measured": {"volume": 20.45}, "vCPU_hours": 0.75, "longest_run": "The learned potentials MACE-MPA-0, PET-MAD, PET-OMat and PET-OMATPES, relaxation in each (20 atoms): 86 s on 4 vCPUs (AMD EPYC)", "time_is_shared_with": ["PET-MAD", "PET-OMATPES", "PET-OMat"]}, {"method": "PET-MAD (a learned potential that was trained on r²SCAN), at its own relaxed structure and not DFT's", "program": "UPET 0.3.1; MACE 0.3.16; ASE 3.30", "calculation": "a look by learned potentials", "values": {"volume": 31.7}, "minus_measured": {"volume": 2.08}, "vCPU_hours": 0.75, "longest_run": "The learned potentials MACE-MPA-0, PET-MAD, PET-OMat and PET-OMATPES, relaxation in each (20 atoms): 86 s on 4 vCPUs (AMD EPYC)", "time_is_shared_with": ["PET-OMATPES", "PET-OMat", "MACE-MPA-0"]}, {"method": "PET-OMat (a learned potential that was trained on PBE), at its own relaxed structure and not DFT's", "program": "UPET 0.3.1; MACE 0.3.16; ASE 3.30", "calculation": "a look by learned potentials", "values": {"volume": 38.62}, "minus_measured": {"volume": 9.0}, "vCPU_hours": 0.75, "longest_run": "The learned potentials MACE-MPA-0, PET-MAD, PET-OMat and PET-OMATPES, relaxation in each (20 atoms): 86 s on 4 vCPUs (AMD EPYC)", "time_is_shared_with": ["PET-MAD", "PET-OMATPES", "MACE-MPA-0"]}, {"method": "PET-OMATPES (a learned potential that was trained on r²SCAN), at its own relaxed structure and not DFT's", "program": "UPET 0.3.1; MACE 0.3.16; ASE 3.30", "calculation": "a look by learned potentials", "values": {"volume": 32.22}, "minus_measured": {"volume": 2.6}, "vCPU_hours": 0.75, "longest_run": "The learned potentials MACE-MPA-0, PET-MAD, PET-OMat and PET-OMATPES, relaxation in each (20 atoms): 86 s on 4 vCPUs (AMD EPYC)", "time_is_shared_with": ["PET-MAD", "PET-OMat", "MACE-MPA-0"]}], "the local density approximation": [{"method": "LDA", "program": "our DFT code", "values": {"volume": 25.86, "a": 9.236, "b": 6.199, "c": 9.25, "β": 102.45}, "minus_measured": {"volume": -3.76, "a": -0.434, "b": -0.275, "c": -0.432, "β": 0.28}, "volume_above_measured_percent": -12.7, "vCPU_hours": 0.16, "longest_run": "Our DFT code, LDA single point (20 atoms, 18 k-points, spin-polarised): 12 s on 4 vCPUs (AMD EPYC)"}], "GGAs": [{"method": "BLYP", "program": "our DFT code", "caution": "Some of these results are doubtful; see the notes after them.", "values": {"volume": 176.18}, "minus_measured": {"volume": 146.56}, "volume_above_measured_percent": 494.7, "vCPU_hours": 0.82, "longest_run": "Our DFT code, BLYP relaxation (20 atoms, 18 k-points, 26 steps): 1.9 min on 16 vCPUs (AMD EPYC)"}, {"method": "PBE", "program": "VASP 6.6.1", "caution": "Some of these results are doubtful; see the notes after them.", "values": {"volume": 41.49, "a": 10.91, "b": 7.153, "c": 10.89, "β": 102.47}, "minus_measured": {"volume": 11.87, "a": 1.24, "b": 0.679, "c": 1.208, "β": 0.3}, "volume_above_measured_percent": 40.1}, {"method": "PBE", "program": "our DFT code", "caution": "Some of these results are doubtful; see the notes after them.", "values": {"volume": 41.8, "a": 10.992, "b": 7.124, "c": 10.98, "β": 103.53}, "minus_measured": {"volume": 12.18, "a": 1.322, "b": 0.65, "c": 1.298, "β": 1.36}, "volume_above_measured_percent": 41.1, "vCPU_hours": 0.29, "longest_run": "Our DFT code, PBE single point with band energies (20 atoms, 12 k-points, bands at 51 k-points): 21 s on 16 vCPUs (AMD EPYC)"}, {"method": "PBEsol", "program": "our DFT code", "values": {"volume": 33.98, "a": 10.131, "b": 6.773, "c": 10.142, "β": 102.45}, "minus_measured": {"volume": 4.36, "a": 0.461, "b": 0.299, "c": 0.46, "β": 0.28}, "volume_above_measured_percent": 14.7, "vCPU_hours": 0.29, "longest_run": "Our DFT code, PBEsol single point with band energies (20 atoms, 18 k-points, bands at 44 k-points): 24 s on 16 vCPUs (Intel Xeon)"}, {"method": "PBEsol", "program": "VASP 6.6.1", "values": {"volume": 34.15, "a": 10.148, "b": 6.783, "c": 10.155, "β": 102.27}, "minus_measured": {"volume": 4.53, "a": 0.478, "b": 0.309, "c": 0.473, "β": 0.1}, "volume_above_measured_percent": 15.3}, {"method": "revPBE", "program": "our DFT code", "caution": "Some of these results are doubtful; see the notes after them.", "values": {"volume": 63.56, "a": 12.644, "b": 8.103, "c": 12.761, "β": 103.53}, "minus_measured": {"volume": 33.94, "a": 2.974, "b": 1.629, "c": 3.079, "β": 1.36}, "volume_above_measured_percent": 114.5, "vCPU_hours": 0.31, "longest_run": "Our DFT code, revPBE relaxation (20 atoms, 18 k-points, 19 steps): 31 s on 16 vCPUs (AMD EPYC)"}, {"method": "RPBE", "program": "our DFT code", "caution": "Some of these results are doubtful; see the notes after them.", "values": {"volume": 50.32, "a": 11.711, "b": 7.522, "c": 11.747, "β": 103.45}, "minus_measured": {"volume": 20.7, "a": 2.041, "b": 1.048, "c": 2.065, "β": 1.28}, "volume_above_measured_percent": 69.9, "vCPU_hours": 0.33, "longest_run": "Our DFT code, RPBE single point with band energies (20 atoms, 12 k-points, bands at 58 k-points): 22 s on 16 vCPUs (AMD EPYC)"}], "GGAs with dispersion forces": [{"method": "BEEF-vdW", "program": "VASP 6.6.1", "values": {"volume": 34.25, "a": 10.175, "b": 6.759, "c": 10.184, "β": 102.04}, "minus_measured": {"volume": 4.63, "a": 0.505, "b": 0.285, "c": 0.502, "β": -0.13}, "volume_above_measured_percent": 15.6}, {"method": "optB86b-vdW", "program": "VASP 6.6.1", "values": {"volume": 29.07, "a": 9.602, "b": 6.439, "c": 9.618, "β": 102.09}, "minus_measured": {"volume": -0.55, "a": -0.068, "b": -0.035, "c": -0.064, "β": -0.08}, "volume_above_measured_percent": -1.9}, {"method": "optB88-vdW", "program": "VASP 6.6.1", "values": {"volume": 28.88, "a": 9.583, "b": 6.423, "c": 9.596, "β": 102.07}, "minus_measured": {"volume": -0.74, "a": -0.087, "b": -0.051, "c": -0.086, "β": -0.1}, "volume_above_measured_percent": -2.5}, {"method": "PBE+D3", "program": "our DFT code", "values": {"volume": 29.75, "a": 9.679, "b": 6.49, "c": 9.685, "β": 102.03}, "minus_measured": {"volume": 0.13, "a": 0.009, "b": 0.016, "c": 0.003, "β": -0.14}, "volume_above_measured_percent": 0.4, "vCPU_hours": 0.26, "longest_run": "Our DFT code, PBE+D3 single point with band energies (20 atoms, 18 k-points, bands at 62 k-points): 28 s on 16 vCPUs (Intel Xeon)"}, {"method": "rev-vdW-DF2", "program": "VASP 6.6.1", "values": {"volume": 29.37, "a": 9.648, "b": 6.452, "c": 9.652, "β": 102.12}, "minus_measured": {"volume": -0.25, "a": -0.022, "b": -0.022, "c": -0.03, "β": -0.05}, "volume_above_measured_percent": -0.9}, {"method": "revPBE+D3", "program": "our DFT code", "values": {"volume": 28.78, "a": 9.563, "b": 6.429, "c": 9.567, "β": 101.9}, "minus_measured": {"volume": -0.84, "a": -0.107, "b": -0.045, "c": -0.115, "β": -0.27}, "volume_above_measured_percent": -2.9, "vCPU_hours": 0.18, "longest_run": "Our DFT code, revPBE+D3 single point (20 atoms, 18 k-points, spin-polarised): 12 s on 4 vCPUs (AMD EPYC)"}, {"method": "rVV10", "program": "VASP 6.6.1", "values": {"volume": 28.3, "a": 9.52, "b": 6.379, "c": 9.532, "β": 102.12}, "minus_measured": {"volume": -1.32, "a": -0.15, "b": -0.095, "c": -0.15, "β": -0.05}, "volume_above_measured_percent": -4.5}, {"method": "vdW-DF-cx", "program": "VASP 6.6.1", "values": {"volume": 32.1, "a": 9.918, "b": 6.662, "c": 9.943, "β": 102.23}, "minus_measured": {"volume": 2.48, "a": 0.248, "b": 0.188, "c": 0.261, "β": 0.06}, "volume_above_measured_percent": 8.4}, {"method": "vdW-DF2", "program": "VASP 6.6.1", "values": {"volume": 31.1, "a": 9.835, "b": 6.567, "c": 9.845, "β": 102}, "minus_measured": {"volume": 1.48, "a": 0.165, "b": 0.093, "c": 0.163, "β": -0.17}, "volume_above_measured_percent": 5.0}, {"method": "vdW-DF3-opt2", "program": "VASP 6.6.1", "values": {"volume": 28.43, "a": 9.533, "b": 6.389, "c": 9.547, "β": 102.1}, "minus_measured": {"volume": -1.19, "a": -0.137, "b": -0.085, "c": -0.135, "β": -0.07}, "volume_above_measured_percent": -4.0}], "meta-GGAs": [{"method": "LAK", "program": "VASP 6.6.1", "values": {"volume": 28.72, "a": 9.574, "b": 6.398, "c": 9.587, "β": 102.01}, "minus_measured": {"volume": -0.9, "a": -0.096, "b": -0.076, "c": -0.095, "β": -0.16}, "volume_above_measured_percent": -3.1}, {"method": "MS2", "program": "VASP 6.6.1", "values": {"volume": 34.64, "a": 10.187, "b": 6.817, "c": 10.212, "β": 102.33}, "minus_measured": {"volume": 5.02, "a": 0.517, "b": 0.343, "c": 0.53, "β": 0.16}, "volume_above_measured_percent": 16.9}, {"method": "revTPSS", "program": "VASP 6.6.1", "caution": "Some of these results are doubtful; see the notes after them.", "values": {"volume": 52.28, "a": 11.778, "b": 7.717, "c": 11.782, "β": 102.45}, "minus_measured": {"volume": 22.66, "a": 2.108, "b": 1.243, "c": 2.1, "β": 0.28}, "volume_above_measured_percent": 76.5}, {"method": "r²SCAN", "program": "our DFT code", "values": {"volume": 31.97, "a": 9.919, "b": 6.63, "c": 9.94, "β": 102.02}, "minus_measured": {"volume": 2.35, "a": 0.249, "b": 0.156, "c": 0.258, "β": -0.15}, "volume_above_measured_percent": 7.9, "vCPU_hours": 0.28, "longest_run": "Our DFT code, r²SCAN single point with band energies (20 atoms, 18 k-points, bands at 80 k-points): 23 s on 16 vCPUs (AMD EPYC)"}, {"method": "r²SCAN", "program": "VASP 6.6.1", "values": {"volume": 31.76, "a": 9.899, "b": 6.616, "c": 9.918, "β": 102.02}, "minus_measured": {"volume": 2.14, "a": 0.229, "b": 0.142, "c": 0.236, "β": -0.15}, "volume_above_measured_percent": 7.2}, {"method": "r²SCAN+D3", "program": "our DFT code", "values": {"volume": 29.29, "a": 9.63, "b": 6.447, "c": 9.649, "β": 102.05}, "minus_measured": {"volume": -0.33, "a": -0.04, "b": -0.027, "c": -0.033, "β": -0.12}, "volume_above_measured_percent": -1.1, "vCPU_hours": 0.25, "longest_run": "Our DFT code, r²SCAN+D3 single point with band energies (20 atoms, 18 k-points, bands at 62 k-points): 18 s on 16 vCPUs (AMD EPYC)"}, {"method": "r²SCAN+D4", "program": "our DFT code", "values": {"volume": 29.8, "a": 9.686, "b": 6.482, "c": 9.706, "β": 102.05}, "minus_measured": {"volume": 0.18, "a": 0.016, "b": 0.008, "c": 0.024, "β": -0.12}, "volume_above_measured_percent": 0.6, "vCPU_hours": 0.22, "longest_run": "Our DFT code, r²SCAN+D4 single point with band energies (20 atoms, 18 k-points, bands at 68 k-points): 18 s on 16 vCPUs (Intel Xeon)"}, {"method": "r²SCAN+rVV10", "program": "our DFT code", "values": {"volume": 28.67, "a": 9.558, "b": 6.406, "c": 9.577, "β": 102.05}, "minus_measured": {"volume": -0.95, "a": -0.112, "b": -0.068, "c": -0.105, "β": -0.12}, "volume_above_measured_percent": -3.2, "vCPU_hours": 0.52, "longest_run": "Our DFT code, r²SCAN+rVV10 single point with band energies (20 atoms, 18 k-points, bands at 63 k-points): 43 s on 16 vCPUs (AMD EPYC)"}, {"method": "r²SCAN-L", "program": "VASP 6.6.1", "values": {"volume": 30.61, "a": 9.77, "b": 6.539, "c": 9.796, "β": 101.99}, "minus_measured": {"volume": 0.99, "a": 0.1, "b": 0.065, "c": 0.114, "β": -0.18}, "volume_above_measured_percent": 3.3}, {"method": "SCAN", "program": "VASP 6.6.1", "values": {"volume": 31.0, "a": 9.807, "b": 6.545, "c": 9.873, "β": 101.96}, "minus_measured": {"volume": 1.38, "a": 0.137, "b": 0.071, "c": 0.191, "β": -0.21}, "volume_above_measured_percent": 4.6}], "hybrid functionals": [{"method": "B3LYP", "program": "our DFT code", "caution": "Some of these results are doubtful; see the notes after them.", "values": {"volume": 138.21}, "minus_measured": {"volume": 108.59}, "volume_above_measured_percent": 366.5, "vCPU_hours": 2.6, "longest_run": "Our DFT code, B3LYP relaxation (20 atoms, 9 k-points, 19 steps): 6.0 min on 16 vCPUs (AMD EPYC)"}, {"method": "HSE06", "program": "our DFT code", "caution": "Some of these results are doubtful; see the notes after them.", "values": {"volume": 41.13, "a": 10.922, "b": 7.104, "c": 10.912, "β": 103.69}, "minus_measured": {"volume": 11.51, "a": 1.252, "b": 0.63, "c": 1.23, "β": 1.52}, "volume_above_measured_percent": 38.8, "vCPU_hours": 1.5, "longest_run": "Our DFT code, HSE06 relaxation (20 atoms, 9 k-points, 10 steps): 81 s on 16 vCPUs (AMD EPYC)"}, {"method": "HSE06+D3", "program": "our DFT code", "values": {"volume": 28.91, "a": 9.587, "b": 6.427, "c": 9.595, "β": 102.05}, "minus_measured": {"volume": -0.71, "a": -0.083, "b": -0.047, "c": -0.087, "β": -0.12}, "volume_above_measured_percent": -2.4, "vCPU_hours": 0.67, "longest_run": "Our DFT code, HSE06+D3 relaxation (20 atoms, 8 k-points, 5 steps): 45 s on 16 vCPUs (AMD EPYC)"}, {"method": "HSEsol", "program": "our DFT code", "values": {"volume": 34.48, "a": 10.17, "b": 6.803, "c": 10.196, "β": 102.21}, "minus_measured": {"volume": 4.86, "a": 0.5, "b": 0.329, "c": 0.514, "β": 0.04}, "volume_above_measured_percent": 16.4, "vCPU_hours": 1.9, "longest_run": "Our DFT code, HSEsol relaxation (20 atoms, 9 k-points, 6 steps): 4.3 min on 16 vCPUs (AMD EPYC)"}, {"method": "PBE0", "program": "our DFT code", "caution": "Some of these results are doubtful; see the notes after them.", "values": {"volume": 41.22, "a": 10.923, "b": 7.115, "c": 10.912, "β": 103.58}, "minus_measured": {"volume": 11.6, "a": 1.253, "b": 0.641, "c": 1.23, "β": 1.41}, "volume_above_measured_percent": 39.1, "vCPU_hours": 1.6, "longest_run": "Our DFT code, PBE0 relaxation (20 atoms, 9 k-points, 16 steps): 2.0 min on 16 vCPUs (AMD EPYC)"}, {"method": "r²SCAN0", "program": "our DFT code", "values": {"volume": 32.26, "a": 9.948, "b": 6.65, "c": 9.975, "β": 102.09}, "minus_measured": {"volume": 2.64, "a": 0.278, "b": 0.176, "c": 0.293, "β": -0.08}, "volume_above_measured_percent": 8.9, "vCPU_hours": 0.56, "longest_run": "Our DFT code, r²SCAN0 relaxation (20 atoms, 9 k-points, 5 steps): 49 s on 16 vCPUs (AMD EPYC)"}, {"method": "r²SCANh", "program": "our DFT code", "values": {"volume": 32.02, "a": 9.924, "b": 6.635, "c": 9.946, "β": 102.04}, "minus_measured": {"volume": 2.4, "a": 0.254, "b": 0.161, "c": 0.264, "β": -0.13}, "volume_above_measured_percent": 8.1, "vCPU_hours": 0.54, "longest_run": "Our DFT code, r²SCANh single point with band energies (20 atoms, 12 k-points, bands at 4 k-points): 41 s on 16 vCPUs (AMD EPYC)"}]}, "without_a_value": [{"methods": ["AM05 in VASP"], "why": "It gave no result. The electrons did not reach self-consistency."}, {"methods": ["r²SCAN in ABINIT"], "why": "It gave no result. It was stopped before it finished."}, {"methods": ["OFR2 in VASP"], "why": "Our set-up doesn't run it."}], "notes_on_the_results": {"notes_on_several_methods": [{"methods": ["BLYP", "PBE in our DFT code", "revPBE", "RPBE", "revTPSS", "B3LYP", "HSE06 in our DFT code"], "note": "Its relaxation moved far from the starting structure, so its bonding may differ from the real crystal's."}, {"methods": ["BLYP", "PBE", "revPBE", "RPBE", "revTPSS", "B3LYP", "HSE06", "PBE0"], "note": "Its layers, chains or molecules are all but unbound in this functional, so its volume probably depends on where the relaxation stopped."}]}}